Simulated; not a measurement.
{"formula": "Mg", "space_group": "P6_3/mmc", "property": "sound and Debye temperature", "units": {"longitudinal speed of sound": "km/s", "transverse speed of sound": "km/s", "Debye temperature": "K"}, "notes": ["The starting structure is a measured one from the Crystallography Open Database, with 2 atoms in the primitive cell.", "A method without structure_from relaxed the crystal itself. Its time sums all of its runs on this crystal, with any search of magnetic orders. A method with structure_from starts from that ground state, whose runs its time leaves out, and so does one with relaxed_again_from, which then relaxes the crystal by its own method. Runs on elements and free atoms, which many crystals share, are mostly left out too. Machines differ, so like runs' times can differ severalfold. K-points are counted before symmetry."], "notes_on_several_methods": [{"methods": ["B3LYP, from the polycrystal's moduli", "PBE0, from the polycrystal's moduli", "r²SCAN0, from the polycrystal's moduli", "r²SCANh, from the polycrystal's moduli"], "note": "With unscreened exchange a metal's shear constants may be further off."}], "caution": "Some of these results are doubtful; see the notes after them.", "measured": [{"quantity": "longitudinal speed of sound", "value": 5.74, "source": "quoted by Marsh, LASL Shock Hugoniot Data, 1980"}, {"quantity": "transverse speed of sound", "value": 3.15, "source": "quoted by Marsh, LASL Shock Hugoniot Data, 1980"}, {"quantity": "Debye temperature", "value": 388, "conditions": "from elastic constants at 0 K, on single crystals", "source": "Slutsky and Garland, Physical Review, 1957"}], "calculated": {"hybrid functionals": [{"method": "B3LYP, from the polycrystal's moduli", "program": "dft", "structure_from": "B3LYP", "calculation": "small strains in a hybrid", "notes": ["The DFT code strained the relaxed crystal in B3LYP. Its stresses are corrected for a coarse k-mesh by runs of r²SCAN."], "values": {"Debye temperature": 389}, "minus_measured": {"Debye temperature": 1}, "vCPU_hours": 1.8, "longest_run": "B3LYP single point for the elastic constants (2 atoms, 1,764 k-points): 70 s on 16 vCPUs (Intel Xeon)", "notes_on_the_results": {"notes": ["With 1,764 k-points on the coarse mesh in place of 1,152, the bulk and shear moduli are 34.9 and 19.1 GPa, and single strains' stiffnesses move by up to 8%."]}}, {"method": "HSE06+D3, from the polycrystal's moduli", "program": "dft", "structure_from": "HSE06+D3", "calculation": "small strains in HSE06", "notes": ["The DFT code strained the relaxed crystal in HSE06+D3. Its stresses are corrected for a coarse k-mesh by runs of r²SCAN+rVV10."], "values": {"Debye temperature": 434}, "minus_measured": {"Debye temperature": 46}, "vCPU_hours": 1.7, "longest_run": "HSE06+D3 relaxation in a fixed cell for the elastic constants (2 atoms, 1,176 k-points, 2 steps): 63 s on 16 vCPUs (AMD EPYC)", "notes_on_the_results": {"notes": ["With 1,764 k-points on the coarse mesh in place of 1,176, the bulk and shear moduli are 42.7 and 25.3 GPa, and single strains' stiffnesses move by up to 3%."]}}, {"method": "HSE06, from the polycrystal's moduli", "program": "dft", "structure_from": "HSE06", "calculation": "small strains in HSE06", "notes": ["The DFT code strained the relaxed crystal in HSE06. Its stresses are corrected for a coarse k-mesh by runs of r²SCAN."], "values": {"Debye temperature": 400}, "minus_measured": {"Debye temperature": 12}, "vCPU_hours": 1.8, "longest_run": "HSE06 single point for the elastic constants (2 atoms, 1,764 k-points): 1.8 min on 16 vCPUs (Intel Xeon)", "notes_on_the_results": {"notes": ["With 1,764 k-points on the coarse mesh in place of 1,152, the bulk and shear moduli are 37.5 and 20.7 GPa, and single strains' stiffnesses move by up to 3%."]}}, {"method": "HSEsol, from the polycrystal's moduli", "program": "dft", "structure_from": "HSEsol", "calculation": "small strains in a hybrid", "notes": ["The DFT code strained the relaxed crystal in HSEsol. Its stresses are corrected for a coarse k-mesh by runs of r²SCAN."], "values": {"Debye temperature": 402}, "minus_measured": {"Debye temperature": 14}, "vCPU_hours": 1.9, "longest_run": "HSEsol single point for the elastic constants (2 atoms, 1,764 k-points): 74 s on 16 vCPUs (Intel Xeon)", "notes_on_the_results": {"notes": ["With 1,764 k-points on the coarse mesh in place of 1,152, the bulk and shear moduli are 38.3 and 21.0 GPa, and single strains' stiffnesses move by up to 3%."]}}, {"method": "PBE0, from the polycrystal's moduli", "program": "dft", "structure_from": "PBE0", "calculation": "small strains in a hybrid", "notes": ["The DFT code strained the relaxed crystal in PBE0. Its stresses are corrected for a coarse k-mesh by runs of r²SCAN."], "values": {"Debye temperature": 437}, "minus_measured": {"Debye temperature": 49}, "vCPU_hours": 2.1, "longest_run": "PBE0 single point for the elastic constants (2 atoms, 1,764 k-points): 82 s on 16 vCPUs (Intel Xeon)", "notes_on_the_results": {"notes": ["With 1,764 k-points on the coarse mesh in place of 1,152, the bulk and shear moduli are 38.3 and 22.9 GPa, and single strains' stiffnesses move by up to 18%."]}}, {"method": "r²SCAN0, from the polycrystal's moduli", "program": "dft", "structure_from": "r²SCAN0", "calculation": "small strains in a hybrid", "notes": ["The DFT code strained the relaxed crystal in r²SCAN0. Its stresses are corrected for a coarse k-mesh by runs of r²SCAN."], "values": {"Debye temperature": 460}, "minus_measured": {"Debye temperature": 72}, "vCPU_hours": 1.7, "longest_run": "r²SCAN0 single point for the elastic constants (2 atoms, 1,764 k-points): 62 s on 16 vCPUs (AMD EPYC)", "notes_on_the_results": {"notes": ["With 1,764 k-points on the coarse mesh in place of 1,152, the bulk and shear moduli are 39.9 and 25.3 GPa, and single strains' stiffnesses move by up to 16%."]}}, {"method": "r²SCANh, from the polycrystal's moduli", "program": "dft", "structure_from": "r²SCANh", "calculation": "small strains in a hybrid", "notes": ["The DFT code strained the relaxed crystal in r²SCANh. Its stresses are corrected for a coarse k-mesh by runs of r²SCAN."], "values": {"Debye temperature": 429}, "minus_measured": {"Debye temperature": 41}, "vCPU_hours": 2.3, "longest_run": "r²SCANh relaxation in a fixed cell for the elastic constants (2 atoms, 1,152 k-points, 1 step): 2.4 min on 16 vCPUs (AMD EPYC)", "notes_on_the_results": {"notes": ["With 1,764 k-points on the coarse mesh in place of 1,152, the bulk and shear moduli are 40.0 and 23.4 GPa, and single strains' stiffnesses move by up to 4%."]}}]}, "notes_on_the_results": {"notes_on_several_methods": [{"methods": "all", "note": "r²SCAN has next to no gap there, so that correction is rough."}]}}